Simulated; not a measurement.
{"formula": "Sb2Se3", "space_group": "Pnma", "property": "cell", "units": {"volume": "Å³ per atom", "a": "Å", "b": "Å", "c": "Å"}, "notes": ["The measured volume is a single paper's, mostly at room temperature, and other papers' can differ from it by 1 or 2%.", "A calculated cell leaves out zero-point and thermal expansion, unless its method names them.", "The starting structure is a measured one from the Crystallography Open Database, with 20 atoms in the primitive cell.", "A method without structure_from relaxed the crystal itself. Its time sums all of its runs on this crystal, with any search of magnetic orders. A method with structure_from starts from that ground state, whose runs its time leaves out, and so does one with relaxed_again_from, which then relaxes the crystal by its own method. Runs on elements and free atoms, which many crystals share, are mostly left out too. Machines differ, so like runs' times can differ severalfold. K-points are counted before symmetry."], "notes_on_several_methods": [{"methods": ["MACE-MPA-0 (a learned potential that was trained on PBE), at its own relaxed structure and not DFT's", "PET-MAD (a learned potential that was trained on r²SCAN), at its own relaxed structure and not DFT's", "PET-OMat (a learned potential that was trained on PBE), at its own relaxed structure and not DFT's", "PET-OMATPES (a learned potential that was trained on r²SCAN), at its own relaxed structure and not DFT's"], "note": "If its parts are held together only weakly, the volume can be far off, since the energy then changes little with the gaps between them and no potential has dispersion."}], "caution": "Some of these results are doubtful; see the notes after them.", "measured": [{"quantity": "volume", "value": 26.92, "conditions": "at an unlisted temperature", "source": "Zeitschrift für anorganische und allgemeine Chemie 263, 280, 1953; COD 1537807"}, {"quantity": "a", "value": 11.68, "conditions": "at an unlisted temperature", "source": "Zeitschrift für anorganische und allgemeine Chemie 263, 280, 1953; COD 1537807"}, {"quantity": "b", "value": 3.98, "conditions": "at an unlisted temperature", "source": "Zeitschrift für anorganische und allgemeine Chemie 263, 280, 1953; COD 1537807"}, {"quantity": "c", "value": 11.58, "conditions": "at an unlisted temperature", "source": "Zeitschrift für anorganische und allgemeine Chemie 263, 280, 1953; COD 1537807"}], "calculated": {"learned potentials": [{"method": "MACE-MPA-0 (a learned potential that was trained on PBE), at its own relaxed structure and not DFT's", "program": "UPET 0.3.1; MACE 0.3.16; ASE 3.30", "calculation": "a look by learned potentials", "values": {"volume": 31.0}, "minus_measured": {"volume": 4.08}, "vCPU_hours": 0.66, "longest_run": "The learned potentials MACE-MPA-0, PET-MAD, PET-OMat and PET-OMATPES, relaxation in each (32 atoms): 71 s on 4 vCPUs (AMD EPYC)", "time_is_shared_with": ["PET-MAD", "PET-OMATPES", "PET-OMat"]}, {"method": "PET-MAD (a learned potential that was trained on r²SCAN), at its own relaxed structure and not DFT's", "program": "UPET 0.3.1; MACE 0.3.16; ASE 3.30", "calculation": "a look by learned potentials", "values": {"volume": 29.58}, "minus_measured": {"volume": 2.66}, "vCPU_hours": 0.66, "longest_run": "The learned potentials MACE-MPA-0, PET-MAD, PET-OMat and PET-OMATPES, relaxation in each (32 atoms): 71 s on 4 vCPUs (AMD EPYC)", "time_is_shared_with": ["PET-OMATPES", "PET-OMat", "MACE-MPA-0"]}, {"method": "PET-OMat (a learned potential that was trained on PBE), at its own relaxed structure and not DFT's", "program": "UPET 0.3.1; MACE 0.3.16; ASE 3.30", "calculation": "a look by learned potentials", "values": {"volume": 29.72}, "minus_measured": {"volume": 2.8}, "vCPU_hours": 0.66, "longest_run": "The learned potentials MACE-MPA-0, PET-MAD, PET-OMat and PET-OMATPES, relaxation in each (32 atoms): 71 s on 4 vCPUs (AMD EPYC)", "time_is_shared_with": ["PET-MAD", "PET-OMATPES", "MACE-MPA-0"]}, {"method": "PET-OMATPES (a learned potential that was trained on r²SCAN), at its own relaxed structure and not DFT's", "program": "UPET 0.3.1; MACE 0.3.16; ASE 3.30", "calculation": "a look by learned potentials", "values": {"volume": 28.98}, "minus_measured": {"volume": 2.06}, "vCPU_hours": 0.66, "longest_run": "The learned potentials MACE-MPA-0, PET-MAD, PET-OMat and PET-OMATPES, relaxation in each (32 atoms): 71 s on 4 vCPUs (AMD EPYC)", "time_is_shared_with": ["PET-MAD", "PET-OMat", "MACE-MPA-0"]}], "the local density approximation": [{"method": "LDA", "program": "our DFT code", "values": {"volume": 25.6, "a": 11.533, "b": 3.955, "c": 11.222}, "minus_measured": {"volume": -1.32, "a": -0.147, "b": -0.025, "c": -0.358}, "volume_above_measured_percent": -4.9, "vCPU_hours": 1.2, "longest_run": "Our DFT code, LDA single point (20 atoms, 20 k-points, spin-polarised): 1.7 min on 4 vCPUs (Intel Xeon)"}], "GGAs": [{"method": "AM05", "program": "VASP 6.6.1", "values": {"volume": 27.7, "a": 12.237, "b": 3.976, "c": 11.385}, "minus_measured": {"volume": 0.78, "a": 0.557, "b": -0.004, "c": -0.195}, "volume_above_measured_percent": 2.9}, {"method": "BLYP", "program": "our DFT code", "caution": "Some of these results are doubtful; see the notes after them.", "values": {"volume": 47.18}, "minus_measured": {"volume": 20.26}, "volume_above_measured_percent": 75.3, "vCPU_hours": 2.0, "longest_run": "Our DFT code, BLYP relaxation, unconverged (20 atoms, 20 k-points, 30 steps): 11 min on 4 vCPUs (Intel Xeon)", "notes_on_the_results": {"notes": ["Its relaxation moved far from the starting structure, so its bonding may differ from the real crystal's."]}}, {"method": "PBE", "program": "VASP 6.6.1", "values": {"volume": 29.96, "a": 12.878, "b": 4.031, "c": 11.545}, "minus_measured": {"volume": 3.04, "a": 1.198, "b": 0.051, "c": -0.035}, "volume_above_measured_percent": 11.3}, {"method": "PBE", "program": "our DFT code", "values": {"volume": 29.93, "a": 12.853, "b": 4.031, "c": 11.551}, "minus_measured": {"volume": 3.01, "a": 1.173, "b": 0.051, "c": -0.029}, "volume_above_measured_percent": 11.2, "vCPU_hours": 0.94, "longest_run": "Our DFT code, PBE relaxation (20 atoms, 20 k-points, 11 steps): 2.7 min on 4 vCPUs (Intel Xeon)"}, {"method": "PBEsol", "program": "our DFT code", "values": {"volume": 26.58, "a": 11.801, "b": 3.979, "c": 11.321}, "minus_measured": {"volume": -0.34, "a": 0.121, "b": -0.001, "c": -0.259}, "volume_above_measured_percent": -1.2, "vCPU_hours": 1.0, "longest_run": "Our DFT code, PBEsol relaxation (20 atoms, 40 k-points, 5 steps): 90 s on 16 vCPUs (Intel Xeon)"}, {"method": "PBEsol", "program": "VASP 6.6.1", "values": {"volume": 26.63, "a": 11.814, "b": 3.98, "c": 11.329}, "minus_measured": {"volume": -0.29, "a": 0.134, "b": 0.0, "c": -0.251}, "volume_above_measured_percent": -1.1}, {"method": "revPBE", "program": "our DFT code", "caution": "Some of these results are doubtful; see the notes after them.", "values": {"volume": 41.1}, "minus_measured": {"volume": 14.18}, "volume_above_measured_percent": 52.7, "vCPU_hours": 2.1, "longest_run": "Our DFT code, revPBE relaxation (20 atoms, 20 k-points, 29 steps): 21 min on 4 vCPUs (Intel Xeon)", "notes_on_the_results": {"notes": ["Its relaxation moved far from the starting structure, so its bonding may differ from the real crystal's."]}}, {"method": "RPBE", "program": "our DFT code", "caution": "Some of these results are doubtful; see the notes after them.", "values": {"volume": 39.51, "a": 17.142, "b": 4.072, "c": 11.322}, "minus_measured": {"volume": 12.59, "a": 5.462, "b": 0.092, "c": -0.258}, "volume_above_measured_percent": 46.8, "vCPU_hours": 1.7, "longest_run": "Our DFT code, RPBE relaxation (20 atoms, 20 k-points, 30 steps): 11 min on 4 vCPUs (Intel Xeon)", "notes_on_the_results": {"notes": ["Its relaxation moved far from the starting structure, so its bonding may differ from the real crystal's."]}}], "GGAs with dispersion forces": [{"method": "BEEF-vdW", "program": "VASP 6.6.1", "values": {"volume": 31.03, "a": 12.854, "b": 4.06, "c": 11.891}, "minus_measured": {"volume": 4.11, "a": 1.174, "b": 0.08, "c": 0.311}, "volume_above_measured_percent": 15.3}, {"method": "optB86b-vdW", "program": "VASP 6.6.1", "values": {"volume": 27.47, "a": 11.91, "b": 4.019, "c": 11.477}, "minus_measured": {"volume": 0.55, "a": 0.23, "b": 0.039, "c": -0.103}, "volume_above_measured_percent": 2.1}, {"method": "optB88-vdW", "program": "VASP 6.6.1", "values": {"volume": 28.46, "a": 12.117, "b": 4.047, "c": 11.608}, "minus_measured": {"volume": 1.54, "a": 0.437, "b": 0.067, "c": 0.028}, "volume_above_measured_percent": 5.7}, {"method": "PBE+D3", "program": "our DFT code", "values": {"volume": 26.43, "a": 11.665, "b": 3.989, "c": 11.36}, "minus_measured": {"volume": -0.49, "a": -0.015, "b": 0.009, "c": -0.22}, "volume_above_measured_percent": -1.8, "vCPU_hours": 0.88, "longest_run": "Our DFT code, PBE+D3 relaxation (20 atoms, 20 k-points, 12 steps): 2.9 min on 4 vCPUs (Intel Xeon)"}, {"method": "rev-vdW-DF2", "program": "VASP 6.6.1", "values": {"volume": 27.6, "a": 11.932, "b": 4.026, "c": 11.491}, "minus_measured": {"volume": 0.68, "a": 0.252, "b": 0.046, "c": -0.089}, "volume_above_measured_percent": 2.5}, {"method": "revPBE+D3", "program": "our DFT code", "values": {"volume": 25.43, "a": 11.403, "b": 3.966, "c": 11.247}, "minus_measured": {"volume": -1.49, "a": -0.277, "b": -0.014, "c": -0.333}, "volume_above_measured_percent": -5.5, "vCPU_hours": 1.6, "longest_run": "Our DFT code, revPBE+D3 relaxation (20 atoms, 20 k-points, 12 steps): 3.7 min on 4 vCPUs (Intel Xeon)"}, {"method": "rVV10", "program": "VASP 6.6.1", "values": {"volume": 29.01, "a": 12.128, "b": 4.09, "c": 11.698}, "minus_measured": {"volume": 2.09, "a": 0.448, "b": 0.11, "c": 0.118}, "volume_above_measured_percent": 7.8}, {"method": "vdW-DF-cx", "program": "VASP 6.6.1", "values": {"volume": 26.69, "a": 11.736, "b": 3.994, "c": 11.387}, "minus_measured": {"volume": -0.23, "a": 0.056, "b": 0.014, "c": -0.193}, "volume_above_measured_percent": -0.8}, {"method": "vdW-DF2", "program": "VASP 6.6.1", "values": {"volume": 32.86, "a": 12.883, "b": 4.184, "c": 12.195}, "minus_measured": {"volume": 5.94, "a": 1.203, "b": 0.204, "c": 0.615}, "volume_above_measured_percent": 22.1}, {"method": "vdW-DF3-opt2", "program": "VASP 6.6.1", "values": {"volume": 27.32, "a": 11.856, "b": 4.022, "c": 11.46}, "minus_measured": {"volume": 0.4, "a": 0.176, "b": 0.042, "c": -0.12}, "volume_above_measured_percent": 1.5}], "meta-GGAs": [{"method": "LAK", "program": "VASP 6.6.1", "values": {"volume": 31.97, "a": 12.572, "b": 4.059, "c": 12.531}, "minus_measured": {"volume": 5.05, "a": 0.892, "b": 0.079, "c": 0.951}, "volume_above_measured_percent": 18.8}, {"method": "MS2", "program": "VASP 6.6.1", "values": {"volume": 27.93, "a": 12.121, "b": 3.985, "c": 11.565}, "minus_measured": {"volume": 1.01, "a": 0.441, "b": 0.005, "c": -0.015}, "volume_above_measured_percent": 3.8}, {"method": "OFR2", "program": "VASP 6.6.1", "values": {"volume": 27.3, "a": 12.005, "b": 3.974, "c": 11.443}, "minus_measured": {"volume": 0.38, "a": 0.325, "b": -0.006, "c": -0.137}, "volume_above_measured_percent": 1.4}, {"method": "revTPSS", "program": "VASP 6.6.1", "values": {"volume": 27.65, "a": 12, "b": 3.98, "c": 11.578}, "minus_measured": {"volume": 0.73, "a": 0.32, "b": 0.0, "c": -0.002}, "volume_above_measured_percent": 2.7}, {"method": "r²SCAN", "program": "our DFT code", "values": {"volume": 29.33, "a": 12.463, "b": 3.999, "c": 11.769}, "minus_measured": {"volume": 2.41, "a": 0.783, "b": 0.019, "c": 0.189}, "volume_above_measured_percent": 9.0, "vCPU_hours": 1.4, "longest_run": "Our DFT code, r²SCAN relaxation (20 atoms, 20 k-points, 9 steps): 3.2 min on 16 vCPUs (Intel Xeon)"}, {"method": "r²SCAN", "program": "VASP 6.6.1", "values": {"volume": 29.3, "a": 12.448, "b": 4.001, "c": 11.766}, "minus_measured": {"volume": 2.38, "a": 0.768, "b": 0.021, "c": 0.186}, "volume_above_measured_percent": 8.9}, {"method": "r²SCAN", "program": "ABINIT 10.8.3", "values": {"volume": 29.25, "a": 12.438, "b": 3.999, "c": 11.764}, "minus_measured": {"volume": 2.33, "a": 0.758, "b": 0.019, "c": 0.184}, "volume_above_measured_percent": 8.7}, {"method": "r²SCAN+D3", "program": "our DFT code", "values": {"volume": 27.73, "a": 12.003, "b": 3.985, "c": 11.593}, "minus_measured": {"volume": 0.81, "a": 0.323, "b": 0.005, "c": 0.013}, "volume_above_measured_percent": 3.0, "vCPU_hours": 1.5, "longest_run": "Our DFT code, r²SCAN+D3 single point (20 atoms, 20 k-points, spin-polarised): 2.9 min on 4 vCPUs (Intel Xeon)"}, {"method": "r²SCAN+D4", "program": "our DFT code", "values": {"volume": 28.08, "a": 12.098, "b": 3.989, "c": 11.634}, "minus_measured": {"volume": 1.16, "a": 0.418, "b": 0.009, "c": 0.054}, "volume_above_measured_percent": 4.3, "vCPU_hours": 1.6, "longest_run": "Our DFT code, r²SCAN+D4 single point (20 atoms, 20 k-points, spin-polarised): 2.9 min on 4 vCPUs (Intel Xeon)"}, {"method": "r²SCAN+rVV10", "program": "our DFT code", "values": {"volume": 27.78, "a": 12.01, "b": 3.989, "c": 11.599}, "minus_measured": {"volume": 0.86, "a": 0.33, "b": 0.009, "c": 0.019}, "volume_above_measured_percent": 3.2, "vCPU_hours": 1.1, "longest_run": "Our DFT code, r²SCAN+rVV10 single point (20 atoms, 20 k-points, spin-polarised): 1.7 min on 4 vCPUs (AMD EPYC)"}, {"method": "r²SCAN-L", "program": "VASP 6.6.1", "values": {"volume": 29.53, "a": 12.449, "b": 4.007, "c": 11.839}, "minus_measured": {"volume": 2.61, "a": 0.769, "b": 0.027, "c": 0.259}, "volume_above_measured_percent": 9.7}, {"method": "SCAN", "program": "VASP 6.6.1", "values": {"volume": 28.42, "a": 12.359, "b": 3.996, "c": 11.509}, "minus_measured": {"volume": 1.5, "a": 0.679, "b": 0.016, "c": -0.071}, "volume_above_measured_percent": 5.6}], "hybrid functionals": [{"method": "B3LYP", "program": "our DFT code", "caution": "Some of these results are doubtful; see the notes after them.", "values": {"volume": 35.13, "a": 14.204, "b": 4.051, "c": 12.209}, "minus_measured": {"volume": 8.21, "a": 2.524, "b": 0.071, "c": 0.629}, "volume_above_measured_percent": 30.5, "vCPU_hours": 24, "longest_run": "Our DFT code, B3LYP relaxation (20 atoms, 12 k-points, 12 steps): 37 min on 32 vCPUs (AMD EPYC)"}, {"method": "HSE06", "program": "our DFT code", "values": {"volume": 29.47, "a": 12.605, "b": 3.975, "c": 11.766}, "minus_measured": {"volume": 2.55, "a": 0.925, "b": -0.005, "c": 0.186}, "volume_above_measured_percent": 9.5, "vCPU_hours": 15, "longest_run": "Our DFT code, HSE06 relaxation (20 atoms, 12 k-points, 6 steps): 12 min on 32 vCPUs (Intel Xeon)"}, {"method": "HSE06", "program": "VASP 6.6.1", "values": {"volume": 29.23, "a": 12.578, "b": 3.979, "c": 11.681}, "minus_measured": {"volume": 2.31, "a": 0.898, "b": -0.001, "c": 0.101}, "volume_above_measured_percent": 8.6}, {"method": "HSE06+D3", "program": "our DFT code", "values": {"volume": 25.64, "a": 11.498, "b": 3.93, "c": 11.348}, "minus_measured": {"volume": -1.28, "a": -0.182, "b": -0.05, "c": -0.232}, "volume_above_measured_percent": -4.7, "vCPU_hours": 14, "longest_run": "Our DFT code, HSE06+D3 relaxation (20 atoms, 12 k-points, 8 steps): 38 min on 16 vCPUs (AMD EPYC)"}, {"method": "HSEsol", "program": "our DFT code", "values": {"volume": 27.14, "a": 11.945, "b": 3.947, "c": 11.514}, "minus_measured": {"volume": 0.22, "a": 0.265, "b": -0.033, "c": -0.066}, "volume_above_measured_percent": 0.8, "vCPU_hours": 17, "longest_run": "Our DFT code, HSEsol relaxation (20 atoms, 12 k-points, 9 steps): 17 min on 32 vCPUs (Intel Xeon)"}, {"method": "PBE0", "program": "our DFT code", "values": {"volume": 29.53, "a": 12.574, "b": 3.971, "c": 11.827}, "minus_measured": {"volume": 2.61, "a": 0.894, "b": -0.009, "c": 0.247}, "volume_above_measured_percent": 9.7, "vCPU_hours": 16, "longest_run": "Our DFT code, PBE0 relaxation (20 atoms, 12 k-points, 6 steps): 18 min on 32 vCPUs (Intel Xeon)"}, {"method": "r²SCAN0", "program": "our DFT code", "values": {"volume": 29.5, "a": 12.423, "b": 3.96, "c": 11.995}, "minus_measured": {"volume": 2.58, "a": 0.743, "b": -0.02, "c": 0.415}, "volume_above_measured_percent": 9.6, "vCPU_hours": 14, "longest_run": "Our DFT code, r²SCAN0 relaxation (20 atoms, 12 k-points, 9 steps): 15 min on 32 vCPUs (Intel Xeon)"}, {"method": "r²SCANh", "program": "our DFT code", "values": {"volume": 29.37, "a": 12.423, "b": 3.984, "c": 11.869}, "minus_measured": {"volume": 2.45, "a": 0.743, "b": 0.004, "c": 0.289}, "volume_above_measured_percent": 9.1, "vCPU_hours": 13, "longest_run": "Our DFT code, r²SCANh relaxation (20 atoms, 12 k-points, 8 steps): 15 min on 32 vCPUs (Intel Xeon)"}]}, "notes_on_the_results": {"notes_on_several_methods": [{"methods": ["BLYP", "revPBE", "RPBE", "B3LYP"], "note": "Its layers, chains or molecules are all but unbound in this functional, so its volume probably depends on where the relaxation stopped."}]}}